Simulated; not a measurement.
{"formula": "CuSO4", "space_group": "Pnma", "property": "magnetic order and moments", "units": {"spin moment of Cu": "μB"}, "notes": ["An ordered moment that is measured by neutrons includes the orbital part, and in an antiferromagnet is lowered by zero-point fluctuations of the spins, while a calculated one is the spin within a sphere.", "An atom's calculated moment is the spin within a sphere whose radius is about 0.4 of its shortest bond. That isn't what is measured: in an ionic crystal it leaves out part of the ion's spin, a tenth in one test. So no difference from a measured moment is worked out.", "The measured volume is a single paper's, mostly at room temperature, and other papers' can differ from it by 1 or 2%.", "The starting structure is a measured one from the Crystallography Open Database, with 24 atoms in the primitive cell.", "The ground states with a U are in r²SCAN+U (U = 3 eV on Cu).", "Each ground state has the lowest of a few collinear magnetic orders, which needn't be the real crystal's.", "A method without structure_from relaxed the crystal itself. Its time sums all of its runs on this crystal, with any search of magnetic orders. A method with structure_from starts from that ground state, whose runs its time leaves out, and so does one with relaxed_again_from, which then relaxes the crystal by its own method. Runs on elements and free atoms, which many crystals share, are mostly left out too. Machines differ, so like runs' times can differ severalfold. K-points are counted before symmetry."], "caution": "Some of these results are doubtful; see the notes after them.", "measured": [{"quantity": "ordered moment of Cu", "value": 1, "conditions": "roughly, by neutron diffraction", "source": "Almodovar et al., Journal de Physique, 1963"}], "calculated": {"the local density approximation": [{"method": "LDA, of the spin within an atomic sphere", "program": "our DFT code", "caution": "Some of these results are doubtful; see the notes after them.", "values": {"spin moment of Cu": 0.51}, "volume_above_measured_percent": -5.0, "magnetic_order": "antiferromagnetic", "vCPU_hours": 2.9, "longest_run": "Our DFT code, LDA single point (24 atoms, 80 k-points, spin-polarised, light settings): 2.0 min on 4 vCPUs (AMD EPYC)"}], "GGAs": [{"method": "AM05, of the spin within an atomic sphere", "program": "VASP 6.6.1", "values": {"spin moment of Cu": 0.52}, "volume_above_measured_percent": 2.8, "magnetic_order": "antiferromagnetic"}, {"method": "BLYP, of the spin within an atomic sphere", "program": "our DFT code", "values": {"spin moment of Cu": 0.57}, "volume_above_measured_percent": 12.8, "magnetic_order": "antiferromagnetic", "vCPU_hours": 5.8, "longest_run": "Our DFT code, BLYP relaxation (24 atoms, 144 k-points, spin-polarised, 11 steps): 3.4 min on 16 vCPUs (Intel Xeon)"}, {"method": "PBE, of the spin within an atomic sphere", "program": "VASP 6.6.1", "values": {"spin moment of Cu": 0.58}, "volume_above_measured_percent": 7.0, "magnetic_order": "antiferromagnetic"}, {"method": "PBE, of the spin within an atomic sphere", "program": "our DFT code", "values": {"spin moment of Cu": 0.57}, "volume_above_measured_percent": 7.3, "magnetic_order": "antiferromagnetic", "vCPU_hours": 3.1, "longest_run": "Our DFT code, PBE relaxation (24 atoms, 144 k-points, spin-polarised, 9 steps): 2.7 min on 16 vCPUs (Intel Xeon)"}, {"method": "PBEsol, of the spin within an atomic sphere", "program": "our DFT code", "caution": "Some of these results are doubtful; see the notes after them.", "values": {"spin moment of Cu": 0.55}, "volume_above_measured_percent": 0.4, "magnetic_order": "antiferromagnetic", "vCPU_hours": 2.8, "longest_run": "Our DFT code, PBEsol relaxation (24 atoms, 144 k-points, spin-polarised, 8 steps): 89 s on 16 vCPUs (AMD EPYC)"}, {"method": "PBEsol, of the spin within an atomic sphere", "program": "VASP 6.6.1", "caution": "Some of these results are doubtful; see the notes after them.", "values": {"spin moment of Cu": 0.56}, "volume_above_measured_percent": 0.4, "magnetic_order": "antiferromagnetic"}, {"method": "revPBE, of the spin within an atomic sphere", "program": "our DFT code", "caution": "Some of these results are doubtful; see the notes after them.", "values": {"spin moment of Cu": 0.56}, "volume_above_measured_percent": 17.2, "magnetic_order": "antiferromagnetic", "vCPU_hours": 7.5, "longest_run": "Our DFT code, revPBE relaxation (24 atoms, 120 k-points, spin-polarised, 16 steps): 5.0 min on 16 vCPUs (Intel Xeon)", "notes_on_the_results": {"notes": ["Its relaxation moved far from the starting structure, so its bonding may differ from the real crystal's."]}}, {"method": "RPBE, of the spin within an atomic sphere", "program": "our DFT code", "caution": "Some of these results are doubtful; see the notes after them.", "values": {"spin moment of Cu": 0.56}, "volume_above_measured_percent": 18.9, "magnetic_order": "antiferromagnetic", "vCPU_hours": 6.8, "longest_run": "Our DFT code, RPBE relaxation (24 atoms, 144 k-points, spin-polarised, 28 steps): 7.8 min on 16 vCPUs (Intel Xeon)", "notes_on_the_results": {"notes": ["Its relaxation moved far from the starting structure, so its bonding may differ from the real crystal's."]}}], "GGAs with dispersion forces": [{"method": "BEEF-vdW, of the spin within an atomic sphere", "program": "VASP 6.6.1", "caution": "Some of these results are doubtful; see the notes after them.", "values": {"spin moment of Cu": 0.58}, "volume_above_measured_percent": 7.8, "magnetic_order": "antiferromagnetic"}, {"method": "optB86b-vdW, of the spin within an atomic sphere", "program": "VASP 6.6.1", "caution": "Some of these results are doubtful; see the notes after them.", "values": {"spin moment of Cu": 0.57}, "volume_above_measured_percent": 0.8, "magnetic_order": "antiferromagnetic"}, {"method": "optB88-vdW, of the spin within an atomic sphere", "program": "VASP 6.6.1", "caution": "Some of these results are doubtful; see the notes after them.", "values": {"spin moment of Cu": 0.57}, "volume_above_measured_percent": 1.7, "magnetic_order": "antiferromagnetic"}, {"method": "PBE+D3, of the spin within an atomic sphere", "program": "our DFT code", "caution": "Some of these results are doubtful; see the notes after them.", "values": {"spin moment of Cu": 0.58}, "volume_above_measured_percent": 2.5, "magnetic_order": "antiferromagnetic", "vCPU_hours": 2.9, "longest_run": "Our DFT code, PBE+D3 relaxation (24 atoms, 144 k-points, spin-polarised, 8 steps): 1.7 min on 16 vCPUs (Intel Xeon)"}, {"method": "rev-vdW-DF2, of the spin within an atomic sphere", "program": "VASP 6.6.1", "caution": "Some of these results are doubtful; see the notes after them.", "values": {"spin moment of Cu": 0.56}, "volume_above_measured_percent": 1.3, "magnetic_order": "antiferromagnetic"}, {"method": "revPBE+D3, of the spin within an atomic sphere", "program": "our DFT code", "values": {"spin moment of Cu": 0.59}, "volume_above_measured_percent": 2.6, "magnetic_order": "antiferromagnetic", "vCPU_hours": 3.3, "longest_run": "Our DFT code, revPBE+D3 relaxation (24 atoms, 144 k-points, spin-polarised, 9 steps): 2.7 min on 16 vCPUs (Intel Xeon)"}, {"method": "rVV10, of the spin within an atomic sphere", "program": "VASP 6.6.1", "caution": "Some of these results are doubtful; see the notes after them.", "values": {"spin moment of Cu": 0.58}, "volume_above_measured_percent": 2.9, "magnetic_order": "antiferromagnetic"}, {"method": "vdW-DF-cx, of the spin within an atomic sphere", "program": "VASP 6.6.1", "caution": "Some of these results are doubtful; see the notes after them.", "values": {"spin moment of Cu": 0.56}, "volume_above_measured_percent": 0.2, "magnetic_order": "antiferromagnetic"}, {"method": "vdW-DF2, of the spin within an atomic sphere", "program": "VASP 6.6.1", "caution": "Some of these results are doubtful; see the notes after them.", "values": {"spin moment of Cu": 0.58}, "volume_above_measured_percent": 8.8, "magnetic_order": "antiferromagnetic"}, {"method": "vdW-DF3-opt2, of the spin within an atomic sphere", "program": "VASP 6.6.1", "caution": "Some of these results are doubtful; see the notes after them.", "values": {"spin moment of Cu": 0.56}, "volume_above_measured_percent": 0.5, "magnetic_order": "antiferromagnetic"}], "meta-GGAs": [{"method": "LAK, of the spin within an atomic sphere", "program": "VASP 6.6.1", "caution": "Some of these results are doubtful; see the notes after them.", "values": {"spin moment of Cu": 0.75}, "volume_above_measured_percent": 1.0, "magnetic_order": "antiferromagnetic"}, {"method": "MS2, of the spin within an atomic sphere", "program": "VASP 6.6.1", "values": {"spin moment of Cu": 0.73}, "volume_above_measured_percent": 0.4, "magnetic_order": "antiferromagnetic"}, {"method": "revTPSS, of the spin within an atomic sphere", "program": "VASP 6.6.1", "values": {"spin moment of Cu": 0.64}, "volume_above_measured_percent": 2.6, "magnetic_order": "antiferromagnetic"}, {"method": "r²SCAN+D3, of the spin within an atomic sphere", "program": "our DFT code", "values": {"spin moment of Cu": 0.71}, "volume_above_measured_percent": -1.5, "magnetic_order": "antiferromagnetic", "vCPU_hours": 3.1, "longest_run": "Our DFT code, r²SCAN+D3 relaxation (24 atoms, 72 k-points, spin-polarised, 9 steps): 2.3 min on 16 vCPUs (Intel Xeon)"}, {"method": "r²SCAN+D4, of the spin within an atomic sphere", "program": "our DFT code", "values": {"spin moment of Cu": 0.71}, "volume_above_measured_percent": -1.5, "magnetic_order": "antiferromagnetic", "vCPU_hours": 3.6, "longest_run": "Our DFT code, r²SCAN+D4 relaxation (24 atoms, 72 k-points, spin-polarised, 9 steps): 2.1 min on 16 vCPUs (Intel Xeon)"}, {"method": "r²SCAN+rVV10, of the spin within an atomic sphere", "program": "our DFT code", "values": {"spin moment of Cu": 0.71}, "volume_above_measured_percent": -2.1, "magnetic_order": "antiferromagnetic", "vCPU_hours": 3.7, "longest_run": "Our DFT code, r²SCAN+rVV10 relaxation (24 atoms, 36 k-points, spin-polarised, 7 steps): 2.3 min on 16 vCPUs (Intel Xeon)"}, {"method": "r²SCAN, of the spin within an atomic sphere", "program": "our DFT code", "values": {"spin moment of Cu": 0.71}, "volume_above_measured_percent": -0.1, "magnetic_order": "antiferromagnetic", "vCPU_hours": 3.6, "longest_run": "Our DFT code, r²SCAN relaxation (24 atoms, 72 k-points, spin-polarised, 9 steps): 2.6 min on 16 vCPUs (Intel Xeon)"}, {"method": "r²SCAN, of the spin within an atomic sphere", "program": "VASP 6.6.1", "values": {"spin moment of Cu": 0.7}, "volume_above_measured_percent": -0.1, "magnetic_order": "antiferromagnetic"}, {"method": "r²SCAN, of the spin within an atomic sphere", "program": "ABINIT 10.8.3", "values": {"spin moment of Cu": 0.71}, "volume_above_measured_percent": 0.0, "magnetic_order": "antiferromagnetic"}, {"method": "SCAN, of the spin within an atomic sphere", "program": "VASP 6.6.1", "values": {"spin moment of Cu": 0.73}, "volume_above_measured_percent": -1.6, "magnetic_order": "antiferromagnetic"}], "functionals with a Hubbard U": [{"method": "r²SCAN+U, of the spin within an atomic sphere", "program": "our DFT code", "values": {"spin moment of Cu": 0.76}, "volume_above_measured_percent": -0.4, "magnetic_order": "antiferromagnetic", "vCPU_hours": 3.0, "longest_run": "Our DFT code, r²SCAN+U search for the lowest filling of the orbitals (24 atoms, 12 k-points, spin-polarised, light settings): 2.5 min on 4 vCPUs (Intel Xeon)"}], "hybrid functionals": [{"method": "B3LYP, of the spin within an atomic sphere", "program": "our DFT code", "values": {"spin moment of Cu": 0.77}, "volume_above_measured_percent": 5.6, "magnetic_order": "antiferromagnetic", "vCPU_hours": 17, "longest_run": "Our DFT code, B3LYP relaxation (24 atoms, 24 k-points, spin-polarised, 9 steps): 23 min on 16 vCPUs (Intel Xeon)"}, {"method": "HSE06+D3, of the spin within an atomic sphere", "program": "our DFT code", "values": {"spin moment of Cu": 0.8}, "volume_above_measured_percent": -1.1, "magnetic_order": "antiferromagnetic", "vCPU_hours": 15, "longest_run": "Our DFT code, HSE06+D3 relaxation (24 atoms, 24 k-points, spin-polarised, 7 steps): 15 min on 16 vCPUs (Intel Xeon)"}, {"method": "HSE06, of the spin within an atomic sphere", "program": "our DFT code", "values": {"spin moment of Cu": 0.8}, "volume_above_measured_percent": 2.3, "magnetic_order": "antiferromagnetic", "vCPU_hours": 17, "longest_run": "Our DFT code, HSE06 relaxation (24 atoms, 24 k-points, spin-polarised, 8 steps): 19 min on 16 vCPUs (Intel Xeon)"}, {"method": "HSEsol, of the spin within an atomic sphere", "program": "our DFT code", "values": {"spin moment of Cu": 0.79}, "volume_above_measured_percent": -1.9, "magnetic_order": "antiferromagnetic", "vCPU_hours": 15, "longest_run": "Our DFT code, HSEsol relaxation (24 atoms, 24 k-points, spin-polarised, 8 steps): 13 min on 16 vCPUs (AMD EPYC)"}, {"method": "PBE0, of the spin within an atomic sphere", "program": "our DFT code", "values": {"spin moment of Cu": 0.8}, "volume_above_measured_percent": 2.0, "magnetic_order": "antiferromagnetic", "vCPU_hours": 28, "longest_run": "Our DFT code, PBE0 relaxation (24 atoms, 24 k-points, spin-polarised, 8 steps): 43 min on 16 vCPUs (AMD EPYC)"}, {"method": "r²SCAN0, of the spin within an atomic sphere", "program": "our DFT code", "values": {"spin moment of Cu": 0.83}, "volume_above_measured_percent": -1.6, "magnetic_order": "antiferromagnetic", "vCPU_hours": 23, "longest_run": "Our DFT code, r²SCAN0 relaxation (24 atoms, 24 k-points, spin-polarised, 8 steps): 39 min on 16 vCPUs (Intel Xeon)"}, {"method": "r²SCANh, of the spin within an atomic sphere", "program": "our DFT code", "values": {"spin moment of Cu": 0.77}, "volume_above_measured_percent": -0.8, "magnetic_order": "antiferromagnetic", "vCPU_hours": 12, "longest_run": "Our DFT code, r²SCANh relaxation (24 atoms, 24 k-points, spin-polarised, 7 steps): 9.3 min on 16 vCPUs (AMD EPYC)"}]}, "without_a_value": [{"methods": ["r²SCAN-L in VASP"], "why": "Our set-up doesn't run it."}, {"methods": ["OFR2 in VASP"], "why": "Our set-up doesn't run it."}], "notes_on_the_results": {"notes_on_several_methods": [{"methods": ["LDA, of the spin within an atomic sphere", "PBEsol, of the spin within an atomic sphere", "BEEF-vdW, of the spin within an atomic sphere", "optB86b-vdW, of the spin within an atomic sphere", "optB88-vdW, of the spin within an atomic sphere", "PBE+D3, of the spin within an atomic sphere", "rev-vdW-DF2, of the spin within an atomic sphere", "rVV10, of the spin within an atomic sphere", "vdW-DF-cx, of the spin within an atomic sphere", "vdW-DF2, of the spin within an atomic sphere", "vdW-DF3-opt2, of the spin within an atomic sphere", "LAK, of the spin within an atomic sphere", "r²SCAN, of the spin within an atomic sphere in VASP 6.6.1"], "note": "The order that is lowest in the list has no final run to set against this one, so the pattern of the opposed spins is in doubt."}]}}